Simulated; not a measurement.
{"formula": "AgGaS2", "space_group": "I-42d", "property": "optical phonons", "units": {"highest phonon at Γ without LO–TO splitting": "cm⁻¹"}, "notes": ["A measured frequency includes anharmonicity, which a harmonic one leaves out, and a mode that the measurement doesn't see can lie higher.", "The starting structure is a measured one from the Crystallography Open Database, with 8 atoms in the primitive cell.", "A method without structure_from relaxed the crystal itself. Its time sums all of its runs on this crystal, with any search of magnetic orders. A method with structure_from starts from that ground state, whose runs its time leaves out, and so does one with relaxed_again_from, which then relaxes the crystal by its own method. Runs on elements and free atoms, which many crystals share, are mostly left out too. Machines differ, so like runs' times can differ severalfold. K-points are counted before symmetry."], "notes_on_several_methods": [{"methods": ["B3LYP", "HSE06", "HSE06+D3", "HSEsol", "PBE0", "r²SCAN0", "r²SCANh"], "note": "The force constants come from a coarser k-mesh than usual, and are corrected by the change that r²SCAN shows between the two."}], "measured": [{"quantity": "highest zone-centre phonon that isn't an LO mode", "value": 368, "conditions": "a transverse E mode", "source": "quoted by Yang et al., Materials, 2018"}], "calculated": {"learned potentials": [{"method": "PET-MAD, harmonic, on a structure that the potential relaxed and DFT didn't", "program": "the learned potential PET-MAD", "relaxed_again_from": "r²SCAN", "calculation": "harmonic phonons in a learned potential", "values": {"highest phonon at Γ without LO–TO splitting": 345}, "minus_measured": {"highest phonon at Γ without LO–TO splitting": -23}, "vCPU_hours": 0.077, "longest_run": "phonopy, phonon spectrum and thermal properties from given force constants (8 atoms): 1 s on 4 vCPUs (Intel Xeon)"}, {"method": "PET-OMAD, harmonic, on a structure that the potential relaxed and DFT didn't", "program": "the learned potential PET-OMAD", "relaxed_again_from": "r²SCAN", "calculation": "harmonic phonons in a learned potential", "values": {"highest phonon at Γ without LO–TO splitting": 349}, "minus_measured": {"highest phonon at Γ without LO–TO splitting": -19}, "vCPU_hours": 0.053, "longest_run": "phonopy, phonon spectrum and thermal properties from given force constants (8 atoms): 2 s on 4 vCPUs (Intel Xeon)"}, {"method": "PET-OMat, harmonic, on a structure that the potential relaxed and DFT didn't", "program": "the learned potential PET-OMat", "relaxed_again_from": "r²SCAN", "calculation": "harmonic phonons in a learned potential", "values": {"highest phonon at Γ without LO–TO splitting": 333}, "minus_measured": {"highest phonon at Γ without LO–TO splitting": -35}, "vCPU_hours": 0.061, "longest_run": "phonopy, phonon spectrum and thermal properties from given force constants (8 atoms): 2 s on 4 vCPUs (Intel Xeon)"}], "the local density approximation": [{"method": "LDA", "program": "our DFT code", "structure_from": "LDA", "calculation": "lattice dynamics at Γ", "values": {"highest phonon at Γ without LO–TO splitting": 362}, "minus_measured": {"highest phonon at Γ without LO–TO splitting": -6}, "vCPU_hours": 1.1, "longest_run": "Our DFT code, LDA DFPT Γ-point phonons with their ground state (8 atoms, 600 k-points): 2.0 min on 16 vCPUs (Intel Xeon)"}], "GGAs": [{"method": "AM05", "program": "VASP 6.6.1", "structure_from": "AM05", "calculation": "lattice dynamics at Γ", "values": {"highest phonon at Γ without LO–TO splitting": 347}, "minus_measured": {"highest phonon at Γ without LO–TO splitting": -21}}, {"method": "BLYP", "program": "our DFT code", "structure_from": "BLYP", "calculation": "lattice dynamics at Γ", "values": {"highest phonon at Γ without LO–TO splitting": 308}, "minus_measured": {"highest phonon at Γ without LO–TO splitting": -60}, "vCPU_hours": 3.2, "longest_run": "Our DFT code, BLYP DFPT Γ-point phonons with their ground state (8 atoms, 800 k-points): 9.6 min on 16 vCPUs (Intel Xeon)"}, {"method": "PBE", "program": "our DFT code", "structure_from": "PBE", "calculation": "lattice dynamics at Γ", "values": {"highest phonon at Γ without LO–TO splitting": 334}, "minus_measured": {"highest phonon at Γ without LO–TO splitting": -34}, "vCPU_hours": 0.83, "longest_run": "Our DFT code, PBE DFPT Γ-point phonons with their ground state (8 atoms, 600 k-points): 2.4 min on 16 vCPUs (Intel Xeon)"}, {"method": "PBEsol", "program": "our DFT code", "structure_from": "PBEsol", "calculation": "lattice dynamics at Γ", "values": {"highest phonon at Γ without LO–TO splitting": 351}, "minus_measured": {"highest phonon at Γ without LO–TO splitting": -17}, "vCPU_hours": 2.3, "longest_run": "Our DFT code, PBEsol DFPT Γ-point phonons with their ground state (8 atoms, 600 k-points): 6.6 min on 16 vCPUs (Intel Xeon)"}, {"method": "PBEsol, harmonic, on the crystal relaxed again in that", "program": "our DFT code", "relaxed_again_from": "r²SCAN", "calculation": "harmonic phonons", "values": {"highest phonon at Γ without LO–TO splitting": 351}, "minus_measured": {"highest phonon at Γ without LO–TO splitting": -17}, "vCPU_hours": 7.5, "longest_run": "Our DFT code, PBEsol DFPT permittivity and Born charges with their ground state (8 atoms, 147 k-points, 3,264-point k-mesh for the field's response in a reduced basis): 2.4 min on 32 vCPUs (Intel Xeon)"}, {"method": "revPBE", "program": "our DFT code", "structure_from": "revPBE", "calculation": "lattice dynamics at Γ", "values": {"highest phonon at Γ without LO–TO splitting": 324}, "minus_measured": {"highest phonon at Γ without LO–TO splitting": -44}, "vCPU_hours": 0.74, "longest_run": "Our DFT code, revPBE DFPT Γ-point phonons with their ground state (8 atoms, 600 k-points): 2.1 min on 16 vCPUs (Intel Xeon)"}, {"method": "RPBE", "program": "our DFT code", "structure_from": "RPBE", "calculation": "lattice dynamics at Γ", "values": {"highest phonon at Γ without LO–TO splitting": 321}, "minus_measured": {"highest phonon at Γ without LO–TO splitting": -47}, "vCPU_hours": 0.78, "longest_run": "Our DFT code, RPBE DFPT Γ-point phonons with their ground state (8 atoms, 600 k-points): 2.2 min on 16 vCPUs (Intel Xeon)"}], "GGAs with dispersion forces": [{"method": "BEEF-vdW", "program": "VASP 6.6.1", "structure_from": "BEEF-vdW", "calculation": "lattice dynamics at Γ", "values": {"highest phonon at Γ without LO–TO splitting": 330}, "minus_measured": {"highest phonon at Γ without LO–TO splitting": -38}}, {"method": "optB86b-vdW", "program": "VASP 6.6.1", "structure_from": "optB86b-vdW", "calculation": "lattice dynamics at Γ", "values": {"highest phonon at Γ without LO–TO splitting": 346}, "minus_measured": {"highest phonon at Γ without LO–TO splitting": -22}}, {"method": "optB88-vdW", "program": "VASP 6.6.1", "structure_from": "optB88-vdW", "calculation": "lattice dynamics at Γ", "values": {"highest phonon at Γ without LO–TO splitting": 339}, "minus_measured": {"highest phonon at Γ without LO–TO splitting": -29}}, {"method": "PBE+D3", "program": "our DFT code", "structure_from": "PBE+D3", "calculation": "lattice dynamics at Γ", "values": {"highest phonon at Γ without LO–TO splitting": 356}, "minus_measured": {"highest phonon at Γ without LO–TO splitting": -12}, "vCPU_hours": 1.8, "longest_run": "Our DFT code, PBE+D3 DFPT Γ-point phonons with their ground state (8 atoms, 600 k-points): 5.5 min on 16 vCPUs (Intel Xeon)"}, {"method": "rev-vdW-DF2", "program": "VASP 6.6.1", "structure_from": "rev-vdW-DF2", "calculation": "lattice dynamics at Γ", "values": {"highest phonon at Γ without LO–TO splitting": 343}, "minus_measured": {"highest phonon at Γ without LO–TO splitting": -25}}, {"method": "revPBE+D3", "program": "our DFT code", "structure_from": "revPBE+D3", "calculation": "lattice dynamics at Γ", "caution": "Some of these results are doubtful; see the notes after them.", "values": {"highest phonon at Γ without LO–TO splitting": 369}, "minus_measured": {"highest phonon at Γ without LO–TO splitting": 1}, "vCPU_hours": 1.0, "longest_run": "Our DFT code, revPBE+D3 DFPT Γ-point phonons with their ground state (8 atoms, 600 k-points): 2.8 min on 16 vCPUs (Intel Xeon)", "notes_on_the_results": {"notes": ["The lowest frequency is too near zero to tell whether the crystal would distort, since for such a vibration a real one under 20 cm⁻¹ can't be told from an imaginary one."]}}, {"method": "rVV10", "program": "VASP 6.6.1", "structure_from": "rVV10", "calculation": "lattice dynamics at Γ", "values": {"highest phonon at Γ without LO–TO splitting": 333}, "minus_measured": {"highest phonon at Γ without LO–TO splitting": -35}}, {"method": "vdW-DF-cx", "program": "VASP 6.6.1", "structure_from": "vdW-DF-cx", "calculation": "lattice dynamics at Γ", "values": {"highest phonon at Γ without LO–TO splitting": 351}, "minus_measured": {"highest phonon at Γ without LO–TO splitting": -17}}, {"method": "vdW-DF2", "program": "VASP 6.6.1", "structure_from": "vdW-DF2", "calculation": "lattice dynamics at Γ", "values": {"highest phonon at Γ without LO–TO splitting": 304}, "minus_measured": {"highest phonon at Γ without LO–TO splitting": -64}}, {"method": "vdW-DF3-opt2", "program": "VASP 6.6.1", "structure_from": "vdW-DF3-opt2", "calculation": "lattice dynamics at Γ", "values": {"highest phonon at Γ without LO–TO splitting": 345}, "minus_measured": {"highest phonon at Γ without LO–TO splitting": -23}}], "meta-GGAs": [{"method": "LAK", "program": "VASP 6.6.1", "structure_from": "LAK", "calculation": "lattice dynamics at Γ", "values": {"highest phonon at Γ without LO–TO splitting": 356}, "minus_measured": {"highest phonon at Γ without LO–TO splitting": -12}}, {"method": "MS2", "program": "VASP 6.6.1", "structure_from": "MS2", "calculation": "lattice dynamics at Γ", "values": {"highest phonon at Γ without LO–TO splitting": 361}, "minus_measured": {"highest phonon at Γ without LO–TO splitting": -7}}, {"method": "OFR2", "program": "VASP 6.6.1", "structure_from": "OFR2", "calculation": "lattice dynamics at Γ", "values": {"highest phonon at Γ without LO–TO splitting": 355}, "minus_measured": {"highest phonon at Γ without LO–TO splitting": -13}}, {"method": "revTPSS", "program": "VASP 6.6.1", "structure_from": "revTPSS", "calculation": "lattice dynamics at Γ", "caution": "Some of these results are doubtful; see the notes after them.", "values": {"highest phonon at Γ without LO–TO splitting": 349}, "minus_measured": {"highest phonon at Γ without LO–TO splitting": -19}, "notes_on_the_results": {"notes": ["The lowest frequency is too near zero to tell whether the crystal would distort, since for such a vibration a real one under 20 cm⁻¹ can't be told from an imaginary one."]}}, {"method": "r²SCAN", "program": "our DFT code", "structure_from": "r²SCAN", "calculation": "lattice dynamics at Γ", "values": {"highest phonon at Γ without LO–TO splitting": 359}, "minus_measured": {"highest phonon at Γ without LO–TO splitting": -9}, "vCPU_hours": 0.41, "longest_run": "Our DFT code, r²SCAN DFPT Γ-point phonons with their ground state (8 atoms, 5×5×5 k-mesh): 92 s on 16 vCPUs (Intel Xeon)"}, {"method": "r²SCAN+D3", "program": "our DFT code", "structure_from": "r²SCAN+D3", "calculation": "lattice dynamics at Γ", "values": {"highest phonon at Γ without LO–TO splitting": 368}, "minus_measured": {"highest phonon at Γ without LO–TO splitting": 0}, "vCPU_hours": 0.42, "longest_run": "Our DFT code, r²SCAN+D3 DFPT Γ-point phonons with their ground state (8 atoms, 5×5×5 k-mesh): 95 s on 16 vCPUs (Intel Xeon)"}, {"method": "r²SCAN+D4", "program": "our DFT code", "structure_from": "r²SCAN+D4", "calculation": "lattice dynamics at Γ", "values": {"highest phonon at Γ without LO–TO splitting": 367}, "minus_measured": {"highest phonon at Γ without LO–TO splitting": -1}, "vCPU_hours": 0.16, "longest_run": "Our DFT code, r²SCAN+D4 finite-difference Γ-point phonons with their ground state (8 atoms, 5×5×5 k-mesh): 36 s on 16 vCPUs (Intel Xeon)"}, {"method": "r²SCAN+rVV10", "program": "our DFT code", "structure_from": "r²SCAN+rVV10", "calculation": "lattice dynamics at Γ", "values": {"highest phonon at Γ without LO–TO splitting": 367}, "minus_measured": {"highest phonon at Γ without LO–TO splitting": -1}, "vCPU_hours": 1.1, "longest_run": "Our DFT code, r²SCAN+rVV10 finite-difference Γ-point phonons with their ground state (8 atoms, 5×5×5 k-mesh): 4.2 min on 16 vCPUs (Intel Xeon)"}, {"method": "r²SCAN, harmonic", "program": "our DFT code", "structure_from": "r²SCAN", "calculation": "harmonic phonons", "values": {"highest phonon at Γ without LO–TO splitting": 359}, "minus_measured": {"highest phonon at Γ without LO–TO splitting": -9}, "vCPU_hours": 5.3, "longest_run": "Our DFT code, r²SCAN DFPT permittivity and Born charges with their ground state (8 atoms, 5×5×5 k-mesh, 6×6×6 k-mesh for the field's response in a reduced basis): 4.8 min on 16 vCPUs (Intel Xeon)"}, {"method": "r²SCAN-L", "program": "VASP 6.6.1", "structure_from": "r²SCAN-L", "calculation": "lattice dynamics at Γ", "values": {"highest phonon at Γ without LO–TO splitting": 352}, "minus_measured": {"highest phonon at Γ without LO–TO splitting": -16}}, {"method": "SCAN", "program": "VASP 6.6.1", "structure_from": "SCAN", "calculation": "lattice dynamics at Γ", "values": {"highest phonon at Γ without LO–TO splitting": 361}, "minus_measured": {"highest phonon at Γ without LO–TO splitting": -7}}], "hybrid functionals": [{"method": "B3LYP", "program": "our DFT code", "structure_from": "B3LYP", "calculation": "lattice dynamics at Γ", "values": {"highest phonon at Γ without LO–TO splitting": 342}, "minus_measured": {"highest phonon at Γ without LO–TO splitting": -26}, "vCPU_hours": 2.4, "longest_run": "Our DFT code, B3LYP DFPT Γ-point phonons with their ground state (8 atoms, 32 k-points): 5.6 min on 16 vCPUs (Intel Xeon)"}, {"method": "HSE06", "program": "our DFT code", "structure_from": "HSE06", "calculation": "lattice dynamics at Γ", "values": {"highest phonon at Γ without LO–TO splitting": 361}, "minus_measured": {"highest phonon at Γ without LO–TO splitting": -7}, "vCPU_hours": 3.3, "longest_run": "Our DFT code, HSE06 DFPT Γ-point phonons with their ground state (8 atoms, 32 k-points): 7.3 min on 16 vCPUs (Intel Xeon)"}, {"method": "HSE06+D3", "program": "our DFT code", "structure_from": "HSE06+D3", "calculation": "lattice dynamics at Γ", "values": {"highest phonon at Γ without LO–TO splitting": 383}, "minus_measured": {"highest phonon at Γ without LO–TO splitting": 15}, "vCPU_hours": 4.0, "longest_run": "Our DFT code, HSE06+D3 DFPT Γ-point phonons with their ground state (8 atoms, 32 k-points): 11 min on 16 vCPUs (Intel Xeon)"}, {"method": "HSEsol", "program": "our DFT code", "structure_from": "HSEsol", "calculation": "lattice dynamics at Γ", "values": {"highest phonon at Γ without LO–TO splitting": 372}, "minus_measured": {"highest phonon at Γ without LO–TO splitting": 4}, "vCPU_hours": 1.6, "longest_run": "Our DFT code, HSEsol DFPT Γ-point phonons with their ground state (8 atoms, 32 k-points): 4.3 min on 16 vCPUs (Intel Xeon)"}, {"method": "PBE0", "program": "our DFT code", "structure_from": "PBE0", "calculation": "lattice dynamics at Γ", "values": {"highest phonon at Γ without LO–TO splitting": 364}, "minus_measured": {"highest phonon at Γ without LO–TO splitting": -4}, "vCPU_hours": 4.2, "longest_run": "Our DFT code, PBE0 DFPT Γ-point phonons with their ground state (8 atoms, 32 k-points): 12 min on 16 vCPUs (Intel Xeon)"}, {"method": "r²SCAN0", "program": "our DFT code", "structure_from": "r²SCAN0", "calculation": "lattice dynamics at Γ", "values": {"highest phonon at Γ without LO–TO splitting": 377}, "minus_measured": {"highest phonon at Γ without LO–TO splitting": 9}, "vCPU_hours": 7.8, "longest_run": "Our DFT code, r²SCAN0 DFPT Γ-point phonons with their ground state (8 atoms, 32 k-points): 27 min on 16 vCPUs (Intel Xeon)"}, {"method": "r²SCANh", "program": "our DFT code", "structure_from": "r²SCANh", "calculation": "lattice dynamics at Γ", "values": {"highest phonon at Γ without LO–TO splitting": 366}, "minus_measured": {"highest phonon at Γ without LO–TO splitting": -2}, "vCPU_hours": 6.2, "longest_run": "Our DFT code, r²SCANh DFPT Γ-point phonons with their ground state (8 atoms, 32 k-points): 18 min on 16 vCPUs (Intel Xeon)"}]}}